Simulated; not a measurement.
{"formula": "ZnSnAs2", "space_group": "I-42d", "property": "cell", "units": {"volume": "Å³ per atom", "a": "Å", "c": "Å"}, "notes": ["The measured volume is a single paper's, mostly at room temperature, and other papers' can differ from it by 1 or 2%.", "A calculated cell leaves out zero-point and thermal expansion, unless its method names them.", "The starting structure is a measured one from the Crystallography Open Database, with 8 atoms in the primitive cell.", "A method without structure_from relaxed the crystal itself. Its time sums all of its runs on this crystal, with any search of magnetic orders. A method with structure_from starts from that ground state, whose runs its time leaves out, and so does one with relaxed_again_from, which then relaxes the crystal by its own method. Runs on elements and free atoms, which many crystals share, are mostly left out too. Machines differ, so like runs' times can differ severalfold. K-points are counted before symmetry."], "measured": [{"quantity": "volume", "value": 25.04, "conditions": "at an unlisted temperature", "source": "Pfister, Acta Crystallographica 16, 153, 1963; COD 2310651"}, {"quantity": "a", "value": 5.851, "conditions": "at an unlisted temperature", "source": "Pfister, Acta Crystallographica 16, 153, 1963; COD 2310651"}, {"quantity": "c", "value": 11.702, "conditions": "at an unlisted temperature", "source": "Pfister, Acta Crystallographica 16, 153, 1963; COD 2310651"}], "calculated": {"the local density approximation": [{"method": "LDA", "program": "our DFT code", "values": {"volume": 24.28, "a": 5.782, "c": 11.618}, "minus_measured": {"volume": -0.76, "a": -0.069, "c": -0.084}, "volume_above_measured_percent": -3.0, "vCPU_hours": 0.28, "longest_run": "Our DFT code, LDA relaxation (8 atoms, 200 k-points, 4 steps): 43 s on 4 vCPUs (Intel Xeon)"}], "GGAs": [{"method": "AM05", "program": "VASP 6.6.1", "values": {"volume": 25.17, "a": 5.852, "c": 11.759}, "minus_measured": {"volume": 0.13, "a": 0.001, "c": 0.057}, "volume_above_measured_percent": 0.5}, {"method": "BLYP", "program": "our DFT code", "values": {"volume": 27.98, "a": 6.065, "c": 12.17}, "minus_measured": {"volume": 2.94, "a": 0.214, "c": 0.468}, "volume_above_measured_percent": 11.8, "vCPU_hours": 0.32, "longest_run": "Our DFT code, BLYP relaxation (8 atoms, 200 k-points, 6 steps): 59 s on 4 vCPUs (Intel Xeon)"}, {"method": "PBE", "program": "VASP 6.6.1", "values": {"volume": 26.32, "a": 5.941, "c": 11.932}, "minus_measured": {"volume": 1.28, "a": 0.09, "c": 0.23}, "volume_above_measured_percent": 5.1}, {"method": "PBE", "program": "our DFT code", "values": {"volume": 26.27, "a": 5.938, "c": 11.919}, "minus_measured": {"volume": 1.23, "a": 0.087, "c": 0.217}, "volume_above_measured_percent": 4.9, "vCPU_hours": 0.37, "longest_run": "Our DFT code, PBE single point with band energies (8 atoms, 200 k-points, bands at 112 k-points): 56 s on 4 vCPUs (Intel Xeon)"}, {"method": "PBEsol", "program": "our DFT code", "values": {"volume": 25.02, "a": 5.842, "c": 11.727}, "minus_measured": {"volume": -0.02, "a": -0.009, "c": 0.025}, "volume_above_measured_percent": -0.1, "vCPU_hours": 0.27, "longest_run": "Our DFT code, PBEsol relaxation (8 atoms, 200 k-points, 4 steps): 45 s on 4 vCPUs (Intel Xeon)"}, {"method": "PBEsol", "program": "VASP 6.6.1", "values": {"volume": 25.04, "a": 5.841, "c": 11.743}, "minus_measured": {"volume": 0.0, "a": -0.01, "c": 0.041}, "volume_above_measured_percent": 0.0}, {"method": "revPBE", "program": "our DFT code", "values": {"volume": 26.9, "a": 5.987, "c": 12.009}, "minus_measured": {"volume": 1.86, "a": 0.136, "c": 0.307}, "volume_above_measured_percent": 7.4, "vCPU_hours": 0.26, "longest_run": "Our DFT code, revPBE relaxation (8 atoms, 200 k-points, 5 steps): 49 s on 4 vCPUs (Intel Xeon)"}, {"method": "RPBE", "program": "our DFT code", "values": {"volume": 27.15, "a": 6.006, "c": 12.044}, "minus_measured": {"volume": 2.11, "a": 0.155, "c": 0.342}, "volume_above_measured_percent": 8.4, "vCPU_hours": 0.28, "longest_run": "Our DFT code, RPBE relaxation (8 atoms, 200 k-points, 5 steps): 54 s on 4 vCPUs (Intel Xeon)"}], "GGAs with dispersion forces": [{"method": "BEEF-vdW", "program": "VASP 6.6.1", "values": {"volume": 26.87, "a": 5.984, "c": 12.008}, "minus_measured": {"volume": 1.83, "a": 0.133, "c": 0.306}, "volume_above_measured_percent": 7.3}, {"method": "optB86b-vdW", "program": "VASP 6.6.1", "values": {"volume": 25.58, "a": 5.883, "c": 11.824}, "minus_measured": {"volume": 0.54, "a": 0.032, "c": 0.122}, "volume_above_measured_percent": 2.2}, {"method": "optB88-vdW", "program": "VASP 6.6.1", "values": {"volume": 26.1, "a": 5.923, "c": 11.904}, "minus_measured": {"volume": 1.06, "a": 0.072, "c": 0.202}, "volume_above_measured_percent": 4.2}, {"method": "PBE+D3", "program": "our DFT code", "values": {"volume": 25.22, "a": 5.857, "c": 11.766}, "minus_measured": {"volume": 0.18, "a": 0.006, "c": 0.064}, "volume_above_measured_percent": 0.7, "vCPU_hours": 0.25, "longest_run": "Our DFT code, PBE+D3 relaxation (8 atoms, 200 k-points, 4 steps): 33 s on 4 vCPUs (Intel Xeon)"}, {"method": "rev-vdW-DF2", "program": "VASP 6.6.1", "values": {"volume": 25.78, "a": 5.899, "c": 11.855}, "minus_measured": {"volume": 0.74, "a": 0.048, "c": 0.153}, "volume_above_measured_percent": 3.0}, {"method": "revPBE+D3", "program": "our DFT code", "values": {"volume": 24.82, "a": 5.827, "c": 11.694}, "minus_measured": {"volume": -0.22, "a": -0.024, "c": -0.008}, "volume_above_measured_percent": -0.9, "vCPU_hours": 0.18, "longest_run": "Our DFT code, revPBE+D3 relaxation (8 atoms, 200 k-points, 4 steps): 43 s on 4 vCPUs (Intel Xeon)"}, {"method": "rVV10", "program": "VASP 6.6.1", "values": {"volume": 26.73, "a": 5.969, "c": 12.006}, "minus_measured": {"volume": 1.69, "a": 0.118, "c": 0.304}, "volume_above_measured_percent": 6.8}, {"method": "vdW-DF-cx", "program": "VASP 6.6.1", "values": {"volume": 25.19, "a": 5.853, "c": 11.766}, "minus_measured": {"volume": 0.15, "a": 0.002, "c": 0.064}, "volume_above_measured_percent": 0.6}, {"method": "vdW-DF2", "program": "VASP 6.6.1", "values": {"volume": 28.84, "a": 6.123, "c": 12.307}, "minus_measured": {"volume": 3.8, "a": 0.272, "c": 0.605}, "volume_above_measured_percent": 15.2}, {"method": "vdW-DF3-opt2", "program": "VASP 6.6.1", "values": {"volume": 25.65, "a": 5.888, "c": 11.836}, "minus_measured": {"volume": 0.61, "a": 0.037, "c": 0.134}, "volume_above_measured_percent": 2.4}], "meta-GGAs": [{"method": "LAK", "program": "VASP 6.6.1", "values": {"volume": 26.74, "a": 5.975, "c": 11.985}, "minus_measured": {"volume": 1.7, "a": 0.124, "c": 0.283}, "volume_above_measured_percent": 6.8}, {"method": "MS2", "program": "VASP 6.6.1", "values": {"volume": 25.21, "a": 5.854, "c": 11.774}, "minus_measured": {"volume": 0.17, "a": 0.003, "c": 0.072}, "volume_above_measured_percent": 0.7}, {"method": "OFR2", "program": "VASP 6.6.1", "values": {"volume": 24.79, "a": 5.824, "c": 11.696}, "minus_measured": {"volume": -0.25, "a": -0.027, "c": -0.006}, "volume_above_measured_percent": -1.0}, {"method": "r²SCAN", "program": "our DFT code", "values": {"volume": 25.28, "a": 5.864, "c": 11.765}, "minus_measured": {"volume": 0.24, "a": 0.013, "c": 0.063}, "volume_above_measured_percent": 1.0, "vCPU_hours": 0.23, "longest_run": "Our DFT code, r²SCAN relaxation (8 atoms, 5×5×5 k-mesh, 4 steps): 44 s on 4 vCPUs (Intel Xeon)"}, {"method": "r²SCAN", "program": "VASP 6.6.1", "values": {"volume": 25.31, "a": 5.866, "c": 11.767}, "minus_measured": {"volume": 0.27, "a": 0.015, "c": 0.065}, "volume_above_measured_percent": 1.1}, {"method": "r²SCAN", "program": "ABINIT 10.8.3", "values": {"volume": 25.29, "a": 5.864, "c": 11.766}, "minus_measured": {"volume": 0.25, "a": 0.013, "c": 0.064}, "volume_above_measured_percent": 1.0}, {"method": "r²SCAN+D3", "program": "our DFT code", "values": {"volume": 24.88, "a": 5.832, "c": 11.705}, "minus_measured": {"volume": -0.16, "a": -0.019, "c": 0.003}, "volume_above_measured_percent": -0.6, "vCPU_hours": 0.17, "longest_run": "Our DFT code, r²SCAN+D3 relaxation (8 atoms, 5×5×5 k-mesh, 5 steps): 51 s on 4 vCPUs (Intel Xeon)"}, {"method": "r²SCAN+D4", "program": "our DFT code", "values": {"volume": 25.01, "a": 5.843, "c": 11.72}, "minus_measured": {"volume": -0.03, "a": -0.008, "c": 0.018}, "volume_above_measured_percent": -0.1, "vCPU_hours": 0.21, "longest_run": "Our DFT code, r²SCAN+D4 relaxation (8 atoms, 5×5×5 k-mesh, 4 steps): 43 s on 4 vCPUs (Intel Xeon)"}, {"method": "r²SCAN+rVV10", "program": "our DFT code", "values": {"volume": 24.97, "a": 5.84, "c": 11.715}, "minus_measured": {"volume": -0.07, "a": -0.011, "c": 0.013}, "volume_above_measured_percent": -0.3, "vCPU_hours": 0.26, "longest_run": "Our DFT code, r²SCAN+rVV10 relaxation (8 atoms, 5×5×5 k-mesh, 4 steps): 44 s on 4 vCPUs (AMD EPYC)"}, {"method": "SCAN", "program": "VASP 6.6.1", "values": {"volume": 25.12, "a": 5.849, "c": 11.746}, "minus_measured": {"volume": 0.08, "a": -0.002, "c": 0.044}, "volume_above_measured_percent": 0.3}], "hybrid functionals": [{"method": "B3LYP", "program": "our DFT code", "values": {"volume": 26.76, "a": 5.98, "c": 11.973}, "minus_measured": {"volume": 1.72, "a": 0.129, "c": 0.271}, "volume_above_measured_percent": 6.9, "vCPU_hours": 4.6, "longest_run": "Our DFT code, B3LYP relaxation (8 atoms, 75 k-points, 5 steps): 7.6 min on 16 vCPUs (Intel Xeon)"}, {"method": "HSE06", "program": "our DFT code", "values": {"volume": 25.51, "a": 5.885, "c": 11.785}, "minus_measured": {"volume": 0.47, "a": 0.034, "c": 0.083}, "volume_above_measured_percent": 1.9, "vCPU_hours": 2.1, "longest_run": "Our DFT code, HSE06 relaxation (8 atoms, 75 k-points, 4 steps): 6.1 min on 16 vCPUs (Intel Xeon)"}, {"method": "HSE06", "program": "VASP 6.6.1", "values": {"volume": 25.52, "a": 5.886, "c": 11.783}, "minus_measured": {"volume": 0.48, "a": 0.035, "c": 0.081}, "volume_above_measured_percent": 1.9}, {"method": "HSE06+D3", "program": "our DFT code", "values": {"volume": 24.43, "a": 5.799, "c": 11.621}, "minus_measured": {"volume": -0.61, "a": -0.052, "c": -0.081}, "volume_above_measured_percent": -2.4, "vCPU_hours": 2.6, "longest_run": "Our DFT code, HSE06+D3 relaxation (8 atoms, 75 k-points, 4 steps): 7.1 min on 16 vCPUs (Intel Xeon)"}, {"method": "HSEsol", "program": "our DFT code", "values": {"volume": 24.74, "a": 5.825, "c": 11.667}, "minus_measured": {"volume": -0.3, "a": -0.026, "c": -0.035}, "volume_above_measured_percent": -1.2, "vCPU_hours": 1.1, "longest_run": "Our DFT code, HSEsol relaxation (8 atoms, 75 k-points, 4 steps): 2.4 min on 16 vCPUs (Intel Xeon)"}, {"method": "PBE0", "program": "our DFT code", "values": {"volume": 25.42, "a": 5.878, "c": 11.771}, "minus_measured": {"volume": 0.38, "a": 0.027, "c": 0.069}, "volume_above_measured_percent": 1.5, "vCPU_hours": 1.1, "longest_run": "Our DFT code, PBE0 relaxation (8 atoms, 75 k-points, 4 steps): 2.9 min on 16 vCPUs (Intel Xeon)"}, {"method": "r²SCAN0", "program": "our DFT code", "values": {"volume": 24.97, "a": 5.844, "c": 11.7}, "minus_measured": {"volume": -0.07, "a": -0.007, "c": -0.002}, "volume_above_measured_percent": -0.3, "vCPU_hours": 2.7, "longest_run": "Our DFT code, r²SCAN0 relaxation (8 atoms, 75 k-points, 4 steps): 6.8 min on 16 vCPUs (Intel Xeon)"}, {"method": "r²SCANh", "program": "our DFT code", "values": {"volume": 25.15, "a": 5.855, "c": 11.737}, "minus_measured": {"volume": 0.11, "a": 0.004, "c": 0.035}, "volume_above_measured_percent": 0.4, "vCPU_hours": 2.1, "longest_run": "Our DFT code, r²SCANh relaxation (8 atoms, 75 k-points, 4 steps): 5.6 min on 16 vCPUs (Intel Xeon)"}]}, "without_a_value": [{"methods": ["revTPSS in VASP"], "why": "Our set-up doesn't run it."}, {"methods": ["r²SCAN-L in VASP"], "why": "Our set-up doesn't run it."}]}